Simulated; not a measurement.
{"formula": "YPt", "space_group": "Pnma", "property": "formation and cohesive energy", "units": {"formation energy": "eV per atom", "cohesive energy": "eV per atom"}, "notes": ["A measured enthalpy of formation is usually for about 298 K, and from the elements in their standard states. It includes zero-point motion and the heat that the compound and its elements take up from 0 K, which a calculated formation energy leaves out.", "The starting structure is a calculated one from the Materials Project, with 8 atoms in the primitive cell.", "A method without structure_from relaxed the crystal itself. Its time sums all of its runs on this crystal, with any search of magnetic orders. A method with structure_from starts from that ground state, whose runs its time leaves out, and so does one with relaxed_again_from, which then relaxes the crystal by its own method. Runs on elements and free atoms, which many crystals share, are mostly left out too. Machines differ, so like runs' times can differ severalfold. K-points are counted before symmetry."], "notes_on_several_methods": [{"methods": ["r²SCAN", "r²SCAN, corrected for spin–orbit coupling"], "note": "Its formation energy is from hcp Y (space group P6_3/mmc, ferromagnetic in r²SCAN, unlike the real metal; the moments lower it by about 40 meV per atom) and fcc Pt (space group Fm-3m)."}], "measured": [{"quantity": "enthalpy of formation", "value": -1.078, "conditions": "give or take 0.024, by direct-synthesis calorimetry, taken here to be of the form with space group Pnma", "source": "Selhaoui and Kleppa, Journal de Chimie Physique et de Physico-Chimie Biologique, 1993"}, {"quantity": "cohesive energy", "value": 6.19, "conditions": "as an enthalpy, which we made from the first enthalpy of formation above and the elements' measured enthalpies of atomisation at 298 K", "source": "for the elements, Li, A Compendium of Geochemistry, 2000, Table I-2, mostly from the NBS tables of 1982", "remark": "Vibrations, and the free atoms' spin–orbit coupling, usually put such a value below the cohesive energy that is calculated without them, most of all with light or with heavy elements."}], "calculated": {"learned potentials": [{"method": "MACE-MPA-0 (a learned potential that was trained on PBE), at its own relaxed structure and not DFT's", "program": "UPET 0.3.1; MACE 0.3.16; ASE 3.30", "values": {"formation energy": -1.261}, "minus_measured": {"formation energy": -0.183}, "vCPU_hours": 0.24, "longest_run": "The learned potentials MACE-MPA-0, PET-MAD, PET-OMat and PET-OMATPES, relaxation in each (36 atoms): 47 s on 4 vCPUs (AMD EPYC)", "time_is_shared_with": ["PET-MAD", "PET-OMATPES", "PET-OMat"]}, {"method": "PET-MAD (a learned potential that was trained on r²SCAN), at its own relaxed structure and not DFT's", "program": "UPET 0.3.1; MACE 0.3.16; ASE 3.30", "values": {"formation energy": -1.36}, "minus_measured": {"formation energy": -0.282}, "vCPU_hours": 0.24, "longest_run": "The learned potentials MACE-MPA-0, PET-MAD, PET-OMat and PET-OMATPES, relaxation in each (36 atoms): 47 s on 4 vCPUs (AMD EPYC)", "time_is_shared_with": ["PET-OMATPES", "PET-OMat", "MACE-MPA-0"]}, {"method": "PET-OMat (a learned potential that was trained on PBE), at its own relaxed structure and not DFT's", "program": "UPET 0.3.1; MACE 0.3.16; ASE 3.30", "values": {"formation energy": -1.261}, "minus_measured": {"formation energy": -0.183}, "vCPU_hours": 0.24, "longest_run": "The learned potentials MACE-MPA-0, PET-MAD, PET-OMat and PET-OMATPES, relaxation in each (36 atoms): 47 s on 4 vCPUs (AMD EPYC)", "time_is_shared_with": ["PET-MAD", "PET-OMATPES", "MACE-MPA-0"]}, {"method": "PET-OMATPES (a learned potential that was trained on r²SCAN), at its own relaxed structure and not DFT's", "program": "UPET 0.3.1; MACE 0.3.16; ASE 3.30", "values": {"formation energy": -1.374}, "minus_measured": {"formation energy": -0.296}, "vCPU_hours": 0.24, "longest_run": "The learned potentials MACE-MPA-0, PET-MAD, PET-OMat and PET-OMATPES, relaxation in each (36 atoms): 47 s on 4 vCPUs (AMD EPYC)", "time_is_shared_with": ["PET-MAD", "PET-OMat", "MACE-MPA-0"]}], "the local density approximation": [{"method": "LDA", "program": "our DFT code", "notes": ["Its PAW files were made for PBE, and in tests two programs' LDA formation energies typically differed by 0.01 eV per atom, and by 0.02 in oxides."], "values": {"formation energy": -1.265}, "minus_measured": {"formation energy": -0.187}, "vCPU_hours": 0.19, "longest_run": "Our DFT code, LDA single point with band energies (8 atoms, 240 k-points, bands at 246 k-points): 12 s on 4 vCPUs (AMD EPYC)"}], "GGAs": [{"method": "BLYP", "program": "our DFT code", "values": {"formation energy": -1.466}, "minus_measured": {"formation energy": -0.388}, "vCPU_hours": 0.068, "longest_run": "Our DFT code, BLYP single point with band energies (8 atoms, 240 k-points, bands at 220 k-points): 15 s on 4 vCPUs (AMD EPYC)"}, {"method": "PBE", "program": "VASP 6.6.1", "values": {"formation energy": -1.267}, "minus_measured": {"formation energy": -0.189}}, {"method": "PBE", "program": "our DFT code", "values": {"formation energy": -1.263}, "minus_measured": {"formation energy": -0.185}, "vCPU_hours": 0.066, "longest_run": "Our DFT code, PBE single point with band energies (8 atoms, 240 k-points, bands at 230 k-points): 14 s on 4 vCPUs (AMD EPYC)"}, {"method": "PBEsol", "program": "our DFT code", "values": {"formation energy": -1.23}, "minus_measured": {"formation energy": -0.152}, "vCPU_hours": 0.067, "longest_run": "Our DFT code, PBEsol single point with band energies (8 atoms, 240 k-points, bands at 240 k-points): 13 s on 4 vCPUs (AMD EPYC)"}, {"method": "PBEsol", "program": "VASP 6.6.1", "values": {"formation energy": -1.238}, "minus_measured": {"formation energy": -0.16}}, {"method": "revPBE", "program": "our DFT code", "values": {"formation energy": -1.26}, "minus_measured": {"formation energy": -0.182}, "vCPU_hours": 0.35, "longest_run": "Our DFT code, revPBE single point (16 atoms, 96 k-points, spin-polarised, light settings): 39 s on 16 vCPUs (Intel Xeon)"}, {"method": "RPBE", "program": "our DFT code", "values": {"formation energy": -1.258}, "minus_measured": {"formation energy": -0.18}, "vCPU_hours": 0.23, "longest_run": "Our DFT code, RPBE single point (16 atoms, 96 k-points, spin-polarised, light settings): 16 s on 16 vCPUs (AMD EPYC)"}], "GGAs with dispersion forces": [{"method": "BEEF-vdW", "program": "VASP 6.6.1", "notes": ["Its formation energy is from hcp Y (space group P6_3/mmc) and fcc Pt (space group Fm-3m, ferromagnetic in BEEF-vdW, unlike the real metal)."], "values": {"formation energy": -1.266}, "minus_measured": {"formation energy": -0.188}}, {"method": "optB86b-vdW", "program": "VASP 6.6.1", "values": {"formation energy": -1.295}, "minus_measured": {"formation energy": -0.217}}, {"method": "PBE+D3", "program": "our DFT code", "values": {"formation energy": -1.227}, "minus_measured": {"formation energy": -0.149}, "vCPU_hours": 0.064, "longest_run": "Our DFT code, PBE+D3 single point with band energies (8 atoms, 240 k-points, bands at 240 k-points): 14 s on 4 vCPUs (AMD EPYC)"}, {"method": "rev-vdW-DF2", "program": "VASP 6.6.1", "values": {"formation energy": -1.301}, "minus_measured": {"formation energy": -0.223}}, {"method": "revPBE+D3", "program": "our DFT code", "values": {"formation energy": -1.179}, "minus_measured": {"formation energy": -0.101}, "vCPU_hours": 0.18, "longest_run": "Our DFT code, revPBE+D3 single point (8 atoms, 200 k-points, spin-polarised, light settings): 11 s on 4 vCPUs (AMD EPYC)"}, {"method": "rVV10", "program": "VASP 6.6.1", "values": {"formation energy": -1.282}, "minus_measured": {"formation energy": -0.204}}, {"method": "vdW-DF-cx", "program": "VASP 6.6.1", "values": {"formation energy": -1.266}, "minus_measured": {"formation energy": -0.188}}, {"method": "vdW-DF2", "program": "VASP 6.6.1", "values": {"formation energy": -1.459}, "minus_measured": {"formation energy": -0.381}}, {"method": "vdW-DF3-opt2", "program": "VASP 6.6.1", "values": {"formation energy": -1.301}, "minus_measured": {"formation energy": -0.223}}, {"method": "BEEF-vdW, with its ensemble's spread", "program": "VASP 6.6.1", "relaxed_again_from": "r²SCAN", "uncertainty_of_the_calculation": {"formation energy": 0.19}, "values": {"formation energy": -1.266}, "minus_measured": {"formation energy": -0.188}}], "meta-GGAs": [{"method": "LAK", "program": "VASP 6.6.1", "notes": ["Its formation energy is from hcp Y (space group P6_3/mmc, ferromagnetic in LAK, unlike the real metal) and fcc Pt (space group Fm-3m, ferromagnetic in LAK, unlike the real metal)."], "values": {"formation energy": -1.333}, "minus_measured": {"formation energy": -0.255}}, {"method": "MS2", "program": "VASP 6.6.1", "notes": ["Its formation energy is from hcp Y (space group P6_3/mmc, ferromagnetic in MS2, unlike the real metal) and fcc Pt (space group Fm-3m)."], "values": {"formation energy": -1.192}, "minus_measured": {"formation energy": -0.114}}, {"method": "revTPSS", "program": "VASP 6.6.1", "notes": ["In our tests this functional took one or more elements, which it isn't run on, to energies that seem too low by over 0.1 eV per atom. A compound could do the same."], "values": {"formation energy": -1.16}, "minus_measured": {"formation energy": -0.082}}, {"method": "r²SCAN", "program": "our DFT code", "values": {"formation energy": -1.352, "cohesive energy": 6.25}, "minus_measured": {"formation energy": -0.274, "cohesive energy": 0.06}, "vCPU_hours": 0.44, "H100_GPU_hours": 0.00074, "longest_run": "Our DFT code, r²SCAN single point (16 atoms, 96 k-points, spin-polarised, light settings): 44 s on 4 vCPUs (Intel Xeon 6975P-C)"}, {"method": "r²SCAN", "program": "VASP 6.6.1", "values": {"formation energy": -1.356, "cohesive energy": 6.25}, "minus_measured": {"formation energy": -0.278, "cohesive energy": 0.06}}, {"method": "r²SCAN", "program": "ABINIT 10.8.3", "values": {"formation energy": -1.368}, "minus_measured": {"formation energy": -0.29}}, {"method": "r²SCAN+D3", "program": "our DFT code", "notes": ["Its formation energy is from hcp Y (space group P6_3/mmc, ferromagnetic in r²SCAN+D3, unlike the real metal; the moments lower it by about 40 meV per atom) and fcc Pt (space group Fm-3m)."], "values": {"formation energy": -1.338}, "minus_measured": {"formation energy": -0.26}, "vCPU_hours": 0.58, "longest_run": "Our DFT code, r²SCAN+D3 single point (16 atoms, 96 k-points, spin-polarised, light settings): 42 s on 16 vCPUs (Intel Xeon)"}, {"method": "r²SCAN+D4", "program": "our DFT code", "notes": ["Its formation energy is from hcp Y (space group P6_3/mmc, ferromagnetic in r²SCAN+D4, unlike the real metal; the moments lower it by about 40 meV per atom) and fcc Pt (space group Fm-3m)."], "values": {"formation energy": -1.337}, "minus_measured": {"formation energy": -0.259}, "vCPU_hours": 0.33, "longest_run": "Our DFT code, r²SCAN+D4 relaxation (8 atoms, 224 k-points, 6 steps): 19 s on 16 vCPUs (Intel Xeon)"}, {"method": "r²SCAN+rVV10", "program": "our DFT code", "notes": ["Its formation energy is from hcp Y (space group P6_3/mmc, ferromagnetic in r²SCAN+rVV10, unlike the real metal; the moments lower it by about 40 meV per atom) and fcc Pt (space group Fm-3m)."], "values": {"formation energy": -1.322, "cohesive energy": 6.55}, "minus_measured": {"formation energy": -0.244, "cohesive energy": 0.36}, "vCPU_hours": 0.35, "longest_run": "Our DFT code, r²SCAN+rVV10 relaxation (8 atoms, 224 k-points, 6 steps): 47 s on 4 vCPUs (Intel Xeon Platinum 8259CL)"}, {"method": "SCAN", "program": "VASP 6.6.1", "notes": ["Its formation energy is from hcp Y (space group P6_3/mmc, ferromagnetic in SCAN, unlike the real metal) and fcc Pt (space group Fm-3m, ferromagnetic in SCAN, unlike the real metal)."], "values": {"formation energy": -1.488}, "minus_measured": {"formation energy": -0.41}}, {"method": "r²SCAN+rVV10, corrected for spin–orbit coupling", "program": "our DFT code", "structure_from": "r²SCAN+rVV10", "spin_orbit_shift_from": {"formation energy": "r²SCAN+rVV10+SOC in our DFT code", "cohesive energy": "r²SCAN+rVV10+SOC in our DFT code"}, "notes": ["Its formation energy is from hcp Y (space group P6_3/mmc, ferromagnetic in r²SCAN+rVV10, unlike the real metal; the moments lower it by about 40 meV per atom) and fcc Pt (space group Fm-3m)."], "values": {"formation energy": -1.288, "cohesive energy": 6.23}, "minus_measured": {"formation energy": -0.21, "cohesive energy": 0.04}, "vCPU_hours": 0.061, "longest_run": "Our DFT code, r²SCAN+rVV10+SOC single point with density of states (8 atoms, 96 k-points, 768-point k-mesh for the density of states): 55 s on 4 vCPUs (Intel Xeon 6975P-C)"}, {"method": "r²SCAN, corrected for spin–orbit coupling", "program": "our DFT code", "structure_from": "r²SCAN", "spin_orbit_shift_from": {"formation energy": "r²SCAN+SOC in our DFT code", "cohesive energy": "r²SCAN+SOC in our DFT code"}, "values": {"formation energy": -1.317, "cohesive energy": 5.93}, "minus_measured": {"formation energy": -0.239, "cohesive energy": -0.26}, "H100_GPU_hours": 0.00091, "longest_run": "Our DFT code, r²SCAN+SOC single point with density of states (8 atoms, 96 k-points, 768-point k-mesh for the density of states): 3 s on one H100 GPU"}], "hybrid functionals": [{"method": "B3LYP", "program": "our DFT code", "values": {"formation energy": -1.569}, "minus_measured": {"formation energy": -0.491}, "vCPU_hours": 6.2, "H100_GPU_hours": 0.00074, "longest_run": "Our DFT code, B3LYP relaxation (8 atoms, 90 k-points, 6 steps): 9.3 min on 16 vCPUs (Intel Xeon)", "notes_on_the_results": {"notes": ["Its formation energy is from hcp Y (space group P6_3/mmc, antiferromagnetic in the lowest state that our search found in B3LYP, unlike the real metal) and fcc Pt (space group Fm-3m, ferromagnetic in the lowest state that our search found in B3LYP, unlike the real metal)."]}}, {"method": "HSE06", "program": "our DFT code", "notes": ["Its formation energy is from hcp Y (space group P6_3/mmc, ferromagnetic in the lowest state that our search found in HSE06, unlike the real metal; the moments lower it by about 50 meV per atom) and fcc Pt (space group Fm-3m, ferromagnetic in the lowest state that our search found in HSE06, unlike the real metal; the moments lower it by about 40 meV per atom)."], "values": {"formation energy": -1.359}, "minus_measured": {"formation energy": -0.281}, "vCPU_hours": 2.5, "H100_GPU_hours": 0.00074, "longest_run": "Our DFT code, HSE06 relaxation (8 atoms, 90 k-points, 5 steps): 2.9 min on 16 vCPUs (AMD EPYC)"}, {"method": "HSE06", "program": "VASP 6.6.1", "notes": ["Its formation energy is from hcp Y (space group P6_3/mmc, ferromagnetic in the lowest state that our search found in HSE06, unlike the real metal; the moments lower it by about 50 meV per atom) and fcc Pt (space group Fm-3m, ferromagnetic in the lowest state that our search found in HSE06, unlike the real metal; the moments lower it by about 40 meV per atom)."], "values": {"formation energy": -1.381}, "minus_measured": {"formation energy": -0.303}}, {"method": "HSE06+D3", "program": "our DFT code", "values": {"formation energy": -1.348}, "minus_measured": {"formation energy": -0.27}, "vCPU_hours": 3.1, "longest_run": "Our DFT code, HSE06+D3 relaxation (8 atoms, 90 k-points, 9 steps): 5.0 min on 16 vCPUs (AMD EPYC)", "notes_on_the_results": {"notes": ["Its formation energy is from hcp Y (space group P6_3/mmc, antiferromagnetic in the lowest state that our search found in HSE06+D3, unlike the real metal) and fcc Pt (space group Fm-3m, ferromagnetic in the lowest state that our search found in HSE06+D3, unlike the real metal; the moments lower it by about 40 meV per atom)."]}}, {"method": "HSEsol", "program": "our DFT code", "values": {"formation energy": -1.358}, "minus_measured": {"formation energy": -0.28}, "vCPU_hours": 2.9, "H100_GPU_hours": 0.00074, "longest_run": "Our DFT code, HSEsol relaxation (8 atoms, 90 k-points, 7 steps): 3.9 min on 16 vCPUs (AMD EPYC)", "notes_on_the_results": {"notes": ["Its formation energy is from hcp Y (space group P6_3/mmc, ferromagnetic in the lowest state that our search found in HSEsol, unlike the real metal) and fcc Pt (space group Fm-3m, ferromagnetic in the lowest state that our search found in HSEsol, unlike the real metal)."]}}, {"method": "PBE0", "program": "our DFT code", "values": {"formation energy": -1.363}, "minus_measured": {"formation energy": -0.285}, "vCPU_hours": 4.1, "H100_GPU_hours": 0.00074, "longest_run": "Our DFT code, PBE0 single point (8 atoms, 90 k-points, spin-polarised): 4.7 min on 16 vCPUs (Intel Xeon)", "notes_on_the_results": {"notes": ["Its formation energy is from hcp Y (space group P6_3/mmc, ferromagnetic in the lowest state that our search found in PBE0, unlike the real metal) and fcc Pt (space group Fm-3m, ferromagnetic in the lowest state that our search found in PBE0, unlike the real metal)."]}}, {"method": "r²SCANh", "program": "our DFT code", "values": {"formation energy": -1.389}, "minus_measured": {"formation energy": -0.311}, "vCPU_hours": 2.6, "H100_GPU_hours": 0.00074, "longest_run": "Our DFT code, r²SCANh relaxation (8 atoms, 90 k-points, 4 steps): 3.3 min on 16 vCPUs (Intel Xeon)", "notes_on_the_results": {"notes": ["Its formation energy is from hcp Y (space group P6_3/mmc, ferromagnetic in the lowest state that our search found in r²SCANh, unlike the real metal; the moments lower it by about 75 meV per atom) and fcc Pt (space group Fm-3m, ferromagnetic in the lowest state that our search found in r²SCANh, unlike the real metal)."]}}, {"method": "HSE06, corrected for spin–orbit coupling", "program": "our DFT code", "structure_from": "HSE06", "spin_orbit_shift_from": {"formation energy": "r²SCAN+SOC in our DFT code"}, "notes": ["Its formation energy is from hcp Y (space group P6_3/mmc, ferromagnetic in the lowest state that our search found in HSE06, unlike the real metal; the moments lower it by about 50 meV per atom) and fcc Pt (space group Fm-3m, ferromagnetic in the lowest state that our search found in HSE06, unlike the real metal; the moments lower it by about 40 meV per atom)."], "values": {"formation energy": -1.324}, "minus_measured": {"formation energy": -0.246}, "vCPU_hours": 0.11, "longest_run": "Our DFT code, r²SCAN+SOC single point with density of states (8 atoms, 96 k-points, 768-point k-mesh for the density of states): 25 s on 16 vCPUs (Intel Xeon)"}], "the RPA": [{"method": "RPA", "program": "VASP 6.6.1", "structure_from": "r²SCAN", "uncertainty_of_the_calculation": {"formation energy": 0.03, "cohesive energy": 0.19}, "notes": ["The RPA's orbitals, r²SCAN's and not PBEsol's, were chosen here partly because they matched measured energies and volumes slightly better, in tests that may have included this crystal."], "values": {"formation energy": -1.32, "cohesive energy": 6.24}, "minus_measured": {"formation energy": -0.24, "cohesive energy": 0.05}}]}, "without_a_value": [{"methods": ["AM05 in VASP"], "why": "Our set-up doesn't run it."}, {"methods": ["optB88-vdW in VASP"], "why": "Our set-up doesn't run it."}, {"methods": ["r²SCAN-L in VASP"], "why": "Our set-up doesn't run it."}, {"methods": ["OFR2 in VASP"], "why": "Our set-up doesn't run it."}, {"methods": ["AFQMC on cohesion, on r²SCAN in our DFT code"], "why": "Our set-up doesn't run it: As it's set up here, AFQMC walks closed shells at one k-point, so it takes only an insulator without moments, and this crystal isn't one."}, {"methods": ["diffusion Monte Carlo on cohesion, on r²SCAN in our DFT code"], "why": "Our set-up doesn't run it: As it's set up here, diffusion Monte Carlo takes only an insulator without moments, and this crystal isn't one."}]}